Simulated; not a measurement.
{"formula": "InSb", "space_group": "F-43m", "property": "cell", "units": {"volume": "Å³ per atom", "a": "Å"}, "notes": ["The measured volume is a single paper's, mostly at room temperature, and other papers' can differ from it by 1 or 2%.", "A calculated cell leaves out zero-point and thermal expansion, unless its method names them.", "The starting structure is a measured one from the Crystallography Open Database, with 2 atoms in the primitive cell.", "A method without structure_from relaxed the crystal itself. Its time sums all of its runs on this crystal, with any search of magnetic orders. A method with structure_from starts from that ground state, whose runs its time leaves out, and so does one with relaxed_again_from, which then relaxes the crystal by its own method. Runs on elements and free atoms, which many crystals share, are mostly left out too. Machines differ, so like runs' times can differ severalfold. K-points are counted before symmetry."], "measured": [{"quantity": "volume", "value": 33.98, "conditions": "at an unlisted temperature", "source": "Wyckoff, Crystal Structures, volume 1, 1963; COD 9008853"}, {"quantity": "a", "value": 6.478, "conditions": "at an unlisted temperature", "source": "Wyckoff, Crystal Structures, volume 1, 1963; COD 9008853"}], "calculated": {"learned potentials": [{"method": "MACE-MPA-0 (a learned potential that was trained on PBE), at its own relaxed structure and not DFT's", "program": "UPET 0.3.1; MACE 0.3.16; ASE 3.30", "calculation": "a look by learned potentials", "values": {"volume": 36.12}, "minus_measured": {"volume": 2.14}, "vCPU_hours": 0.36, "longest_run": "The learned potentials MACE-MPA-0, PET-MAD, PET-OMat and PET-OMATPES, relaxation in each (16 atoms): 37 s on 4 vCPUs (Intel Xeon)", "time_is_shared_with": ["PET-MAD", "PET-OMATPES", "PET-OMat"]}, {"method": "PET-MAD (a learned potential that was trained on r²SCAN), at its own relaxed structure and not DFT's", "program": "UPET 0.3.1; MACE 0.3.16; ASE 3.30", "calculation": "a look by learned potentials", "values": {"volume": 34.97}, "minus_measured": {"volume": 0.99}, "vCPU_hours": 0.36, "longest_run": "The learned potentials MACE-MPA-0, PET-MAD, PET-OMat and PET-OMATPES, relaxation in each (16 atoms): 37 s on 4 vCPUs (Intel Xeon)", "time_is_shared_with": ["PET-OMATPES", "PET-OMat", "MACE-MPA-0"]}, {"method": "PET-OMat (a learned potential that was trained on PBE), at its own relaxed structure and not DFT's", "program": "UPET 0.3.1; MACE 0.3.16; ASE 3.30", "calculation": "a look by learned potentials", "values": {"volume": 36.49}, "minus_measured": {"volume": 2.51}, "vCPU_hours": 0.36, "longest_run": "The learned potentials MACE-MPA-0, PET-MAD, PET-OMat and PET-OMATPES, relaxation in each (16 atoms): 37 s on 4 vCPUs (Intel Xeon)", "time_is_shared_with": ["PET-MAD", "PET-OMATPES", "MACE-MPA-0"]}, {"method": "PET-OMATPES (a learned potential that was trained on r²SCAN), at its own relaxed structure and not DFT's", "program": "UPET 0.3.1; MACE 0.3.16; ASE 3.30", "calculation": "a look by learned potentials", "values": {"volume": 35.18}, "minus_measured": {"volume": 1.2}, "vCPU_hours": 0.36, "longest_run": "The learned potentials MACE-MPA-0, PET-MAD, PET-OMat and PET-OMATPES, relaxation in each (16 atoms): 37 s on 4 vCPUs (Intel Xeon)", "time_is_shared_with": ["PET-MAD", "PET-OMat", "MACE-MPA-0"]}], "the local density approximation": [{"method": "LDA", "program": "our DFT code", "values": {"volume": 33.54, "a": 6.45}, "minus_measured": {"volume": -0.44, "a": -0.028}, "volume_above_measured_percent": -1.3, "vCPU_hours": 0.036, "longest_run": "Our DFT code, LDA relaxation (2 atoms, 11×11×11 k-mesh, 4 steps): 10 s on 4 vCPUs (Intel Xeon)"}], "GGAs": [{"method": "AM05", "program": "VASP 6.6.1", "values": {"volume": 34.94, "a": 6.539}, "minus_measured": {"volume": 0.96, "a": 0.061}, "volume_above_measured_percent": 2.8}, {"method": "BLYP", "program": "our DFT code", "values": {"volume": 39.04, "a": 6.785}, "minus_measured": {"volume": 5.06, "a": 0.307}, "volume_above_measured_percent": 14.9, "vCPU_hours": 0.048, "longest_run": "Our DFT code, BLYP relaxation (2 atoms, 11×11×11 k-mesh, 5 steps): 13 s on 4 vCPUs (Intel Xeon)"}, {"method": "PBE", "program": "VASP 6.6.1", "values": {"volume": 36.49, "a": 6.633}, "minus_measured": {"volume": 2.51, "a": 0.155}, "volume_above_measured_percent": 7.4}, {"method": "PBE", "program": "our DFT code", "values": {"volume": 36.51, "a": 6.635}, "minus_measured": {"volume": 2.53, "a": 0.157}, "volume_above_measured_percent": 7.4, "vCPU_hours": 0.041, "longest_run": "Our DFT code, PBE relaxation (2 atoms, 11×11×11 k-mesh, 5 steps): 11 s on 4 vCPUs (Intel Xeon)"}, {"method": "PBEsol", "program": "our DFT code", "values": {"volume": 34.62, "a": 6.519}, "minus_measured": {"volume": 0.64, "a": 0.041}, "volume_above_measured_percent": 1.9, "vCPU_hours": 0.051, "longest_run": "Our DFT code, PBEsol relaxation (2 atoms, 15×15×15 k-mesh, 4 steps): 20 s on 4 vCPUs (Intel Xeon)"}, {"method": "PBEsol", "program": "VASP 6.6.1", "values": {"volume": 34.61, "a": 6.518}, "minus_measured": {"volume": 0.63, "a": 0.04}, "volume_above_measured_percent": 1.9}, {"method": "revPBE", "program": "our DFT code", "values": {"volume": 37.49, "a": 6.694}, "minus_measured": {"volume": 3.51, "a": 0.216}, "volume_above_measured_percent": 10.3, "vCPU_hours": 0.046, "longest_run": "Our DFT code, revPBE relaxation (2 atoms, 11×11×11 k-mesh, 5 steps): 13 s on 4 vCPUs (Intel Xeon)"}, {"method": "RPBE", "program": "our DFT code", "values": {"volume": 37.88, "a": 6.717}, "minus_measured": {"volume": 3.9, "a": 0.239}, "volume_above_measured_percent": 11.5, "vCPU_hours": 0.057, "longest_run": "Our DFT code, RPBE relaxation (2 atoms, 11×11×11 k-mesh, 5 steps): 14 s on 4 vCPUs (Intel Xeon)"}, {"method": "PBEsol, at 300 K with vibrations, on the crystal relaxed again in that", "program": "Our DFT code; the learned potential PET-OMAD; the learned potential PET-MAD; the learned potential PET-OMat", "relaxed_again_from": "r²SCAN+rVV10", "calculation": "quasi-harmonic phonons", "notes": ["Learned potentials only chose its wavevectors and screened its stability."], "values": {"volume": 34.81}, "details": {"volume": "and 34.63 without them"}, "minus_measured": {"volume": 0.83}, "vCPU_hours": 1.9, "longest_run": "Our DFT code, PBEsol single point (12 atoms, 100 k-points): 58 s on 4 vCPUs (Intel Xeon)"}], "GGAs with dispersion forces": [{"method": "BEEF-vdW", "program": "VASP 6.6.1", "values": {"volume": 37.53, "a": 6.696}, "minus_measured": {"volume": 3.55, "a": 0.218}, "volume_above_measured_percent": 10.4}, {"method": "optB86b-vdW", "program": "VASP 6.6.1", "values": {"volume": 35.45, "a": 6.57}, "minus_measured": {"volume": 1.47, "a": 0.092}, "volume_above_measured_percent": 4.3}, {"method": "optB88-vdW", "program": "VASP 6.6.1", "values": {"volume": 36.13, "a": 6.612}, "minus_measured": {"volume": 2.15, "a": 0.134}, "volume_above_measured_percent": 6.3}, {"method": "PBE+D3", "program": "our DFT code", "values": {"volume": 35.03, "a": 6.544}, "minus_measured": {"volume": 1.05, "a": 0.066}, "volume_above_measured_percent": 3.1, "vCPU_hours": 0.037, "longest_run": "Our DFT code, PBE+D3 relaxation (2 atoms, 11×11×11 k-mesh, 4 steps): 8 s on 4 vCPUs (Intel Xeon)"}, {"method": "rev-vdW-DF2", "program": "VASP 6.6.1", "values": {"volume": 35.72, "a": 6.586}, "minus_measured": {"volume": 1.74, "a": 0.108}, "volume_above_measured_percent": 5.1}, {"method": "revPBE+D3", "program": "our DFT code", "values": {"volume": 34.64, "a": 6.52}, "minus_measured": {"volume": 0.66, "a": 0.042}, "volume_above_measured_percent": 1.9, "vCPU_hours": 0.053, "longest_run": "Our DFT code, revPBE+D3 relaxation (2 atoms, 15×15×15 k-mesh, 4 steps): 19 s on 4 vCPUs (Intel Xeon)"}, {"method": "rVV10", "program": "VASP 6.6.1", "values": {"volume": 36.91, "a": 6.659}, "minus_measured": {"volume": 2.93, "a": 0.181}, "volume_above_measured_percent": 8.6}, {"method": "vdW-DF-cx", "program": "VASP 6.6.1", "values": {"volume": 34.88, "a": 6.535}, "minus_measured": {"volume": 0.9, "a": 0.057}, "volume_above_measured_percent": 2.7}, {"method": "vdW-DF2", "program": "VASP 6.6.1", "values": {"volume": 40.03, "a": 6.842}, "minus_measured": {"volume": 6.05, "a": 0.364}, "volume_above_measured_percent": 17.8}, {"method": "vdW-DF3-opt2", "program": "VASP 6.6.1", "values": {"volume": 35.49, "a": 6.573}, "minus_measured": {"volume": 1.51, "a": 0.095}, "volume_above_measured_percent": 4.4}], "meta-GGAs": [{"method": "LAK", "program": "VASP 6.6.1", "values": {"volume": 37.79, "a": 6.712}, "minus_measured": {"volume": 3.81, "a": 0.234}, "volume_above_measured_percent": 11.2}, {"method": "MS2", "program": "VASP 6.6.1", "values": {"volume": 34.74, "a": 6.526}, "minus_measured": {"volume": 0.76, "a": 0.048}, "volume_above_measured_percent": 2.2}, {"method": "revTPSS", "program": "VASP 6.6.1", "values": {"volume": 34.98, "a": 6.541}, "minus_measured": {"volume": 1.0, "a": 0.063}, "volume_above_measured_percent": 2.9}, {"method": "r²SCAN", "program": "our DFT code", "values": {"volume": 35.23, "a": 6.556}, "minus_measured": {"volume": 1.25, "a": 0.078}, "volume_above_measured_percent": 3.7, "vCPU_hours": 0.061, "longest_run": "Our DFT code, r²SCAN relaxation (2 atoms, 11×11×11 k-mesh, 4 steps): 13 s on 4 vCPUs (Intel Xeon)"}, {"method": "r²SCAN", "program": "VASP 6.6.1", "values": {"volume": 35.26, "a": 6.558}, "minus_measured": {"volume": 1.28, "a": 0.08}, "volume_above_measured_percent": 3.8}, {"method": "r²SCAN", "program": "ABINIT 10.8.3", "values": {"volume": 35.21, "a": 6.555}, "minus_measured": {"volume": 1.23, "a": 0.077}, "volume_above_measured_percent": 3.6}, {"method": "r²SCAN+D3", "program": "our DFT code", "values": {"volume": 34.67, "a": 6.522}, "minus_measured": {"volume": 0.69, "a": 0.044}, "volume_above_measured_percent": 2.0, "vCPU_hours": 0.032, "longest_run": "Our DFT code, r²SCAN+D3 relaxation (2 atoms, 11×11×11 k-mesh, 4 steps): 13 s on 4 vCPUs (Intel Xeon)"}, {"method": "r²SCAN+D4", "program": "our DFT code", "values": {"volume": 34.83, "a": 6.532}, "minus_measured": {"volume": 0.85, "a": 0.054}, "volume_above_measured_percent": 2.5, "vCPU_hours": 0.044, "longest_run": "Our DFT code, r²SCAN+D4 relaxation (2 atoms, 11×11×11 k-mesh, 4 steps): 13 s on 4 vCPUs (Intel Xeon)"}, {"method": "r²SCAN+rVV10", "program": "our DFT code", "values": {"volume": 34.67, "a": 6.522}, "minus_measured": {"volume": 0.69, "a": 0.044}, "volume_above_measured_percent": 2.0, "vCPU_hours": 0.056, "longest_run": "Our DFT code, r²SCAN+rVV10 relaxation (2 atoms, 11×11×11 k-mesh, 4 steps): 19 s on 4 vCPUs (Intel Xeon)"}, {"method": "SCAN", "program": "VASP 6.6.1", "values": {"volume": 34.78, "a": 6.528}, "minus_measured": {"volume": 0.8, "a": 0.05}, "volume_above_measured_percent": 2.4}, {"method": "r²SCAN+rVV10, at 300 K with vibrations", "program": "Our DFT code; the learned potential PET-OMAD; the learned potential PET-MAD; the learned potential PET-OMat", "structure_from": "r²SCAN+rVV10", "calculation": "quasi-harmonic phonons", "notes": ["Learned potentials only chose its wavevectors and screened its stability."], "values": {"volume": 34.85}, "details": {"volume": "and 34.67 without them"}, "minus_measured": {"volume": 0.87}, "vCPU_hours": 13, "longest_run": "Our DFT code, r²SCAN+rVV10 single point (12 atoms, 72 k-points): 2.6 min on 16 vCPUs (Intel Xeon)"}], "hybrid functionals": [{"method": "B3LYP", "program": "our DFT code", "values": {"volume": 36.95, "a": 6.662}, "minus_measured": {"volume": 2.97, "a": 0.184}, "volume_above_measured_percent": 8.7, "vCPU_hours": 0.53, "longest_run": "Our DFT code, B3LYP relaxation (2 atoms, 9×9×9 k-mesh, 5 steps): 1.8 min on 16 vCPUs (Intel Xeon)"}, {"method": "HSE06", "program": "our DFT code", "values": {"volume": 35.07, "a": 6.547}, "minus_measured": {"volume": 1.09, "a": 0.069}, "volume_above_measured_percent": 3.2, "vCPU_hours": 0.66, "longest_run": "Our DFT code, HSE06 relaxation (2 atoms, 9×9×9 k-mesh, 4 steps): 94 s on 16 vCPUs (Intel Xeon)"}, {"method": "HSE06", "program": "VASP 6.6.1", "values": {"volume": 35.08, "a": 6.547}, "minus_measured": {"volume": 1.1, "a": 0.069}, "volume_above_measured_percent": 3.2}, {"method": "HSE06+D3", "program": "our DFT code", "values": {"volume": 33.48, "a": 6.446}, "minus_measured": {"volume": -0.5, "a": -0.032}, "volume_above_measured_percent": -1.5, "vCPU_hours": 0.38, "longest_run": "Our DFT code, HSE06+D3 relaxation (2 atoms, 5×5×5 k-mesh, 4 steps): 69 s on 16 vCPUs (Intel Xeon)"}, {"method": "HSEsol", "program": "our DFT code", "values": {"volume": 33.93, "a": 6.475}, "minus_measured": {"volume": -0.05, "a": -0.003}, "volume_above_measured_percent": -0.2, "vCPU_hours": 1.6, "longest_run": "Our DFT code, HSEsol relaxation (2 atoms, 9×9×9 k-mesh, 5 steps): 5.6 min on 16 vCPUs (Intel Xeon)"}, {"method": "PBE0", "program": "our DFT code", "values": {"volume": 34.93, "a": 6.538}, "minus_measured": {"volume": 0.95, "a": 0.06}, "volume_above_measured_percent": 2.8, "vCPU_hours": 1.2, "longest_run": "Our DFT code, PBE0 relaxation (2 atoms, 9×9×9 k-mesh, 4 steps): 3.9 min on 16 vCPUs (Intel Xeon)"}, {"method": "r²SCAN0", "program": "our DFT code", "values": {"volume": 34.36, "a": 6.502}, "minus_measured": {"volume": 0.38, "a": 0.024}, "volume_above_measured_percent": 1.1, "vCPU_hours": 0.69, "longest_run": "Our DFT code, r²SCAN0 relaxation (2 atoms, 9×9×9 k-mesh, 5 steps): 2.3 min on 16 vCPUs (Intel Xeon)"}, {"method": "r²SCANh", "program": "our DFT code", "values": {"volume": 34.86, "a": 6.533}, "minus_measured": {"volume": 0.88, "a": 0.055}, "volume_above_measured_percent": 2.6, "vCPU_hours": 0.57, "longest_run": "Our DFT code, r²SCANh relaxation (2 atoms, 9×9×9 k-mesh, 4 steps): 1.7 min on 16 vCPUs (Intel Xeon)"}], "quantum Monte Carlo and coupled clusters": [{"method": "AFQMC", "program": "Our DFT code; VASP 6.6.1", "structure_from": "r²SCAN+rVV10", "calculation": "AFQMC on the volume", "qualified_as": {"volume": "in a supercell of 8 atoms, carried to the infinite crystal by the RPA"}, "uncertainty_of_the_calculation": {"volume": 0.38}, "notes": ["Our DFT code calculated the energy by auxiliary-field quantum Monte Carlo (AFQMC) at 31.37, 34.67 and 38.32 Å³ per atom, in a supercell of 8 atoms at one k-point, with a basis made from PBEsol's orbitals. VASP carried it to the infinite crystal by the random-phase approximation (RPA) on Hartree–Fock orbitals."], "values": {"volume": 33.8}, "minus_measured": {"volume": -0.18}}]}, "without_a_value": [{"methods": ["r²SCAN-L in VASP"], "why": "Our set-up doesn't run it."}, {"methods": ["OFR2 in VASP"], "why": "Our set-up doesn't run it."}]}